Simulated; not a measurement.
{"formula": "Zn", "space_group": "P6_3/mmc", "property": "heat capacity and entropy", "units": {"heat capacity": "J/(K·mol of atoms)", "standard entropy": "J/(K·mol of atoms)"}, "notes": ["A measured heat capacity is at constant pressure, and so tends to lie above one at constant volume. It also includes any share of the spins and of the conduction electrons.", "A measured entropy includes any share of the spins and of the conduction electrons, and what expansion adds, which a value at a fixed volume leaves out.", "The starting structure is a measured one from the Crystallography Open Database, with 2 atoms in the primitive cell.", "A method without structure_from relaxed the crystal itself. Its time sums all of its runs on this crystal, with any search of magnetic orders. A method with structure_from starts from that ground state, whose runs its time leaves out, and so does one with relaxed_again_from, which then relaxes the crystal by its own method. Runs on elements and free atoms, which many crystals share, are mostly left out too. Machines differ, so like runs' times can differ severalfold. K-points are counted before symmetry."], "measured": [{"quantity": "heat capacity", "value": 25.4, "conditions": "at 298 K, from a thermochemical table", "source": "quoted by the CRC Handbook of Chemistry and Physics, 2000"}, {"quantity": "standard entropy", "value": 41.6, "conditions": "at 298 K", "source": "quoted by the CRC Handbook of Chemistry and Physics, 2000"}], "calculated": {"learned potentials": [{"method": "PET-OMAD", "program": "the learned potential PET-OMAD", "relaxed_again_from": "r²SCAN", "calculation": "harmonic phonons in a learned potential", "qualified_as": {"heat capacity": "harmonic, at constant volume, on a structure that the potential relaxed and DFT didn't, at 298 K", "standard entropy": "harmonic, on a structure that the potential relaxed and DFT didn't, at 298 K"}, "values": {"heat capacity": 24.2, "standard entropy": 42.3}, "minus_measured": {"heat capacity": -1.2, "standard entropy": 0.7}, "vCPU_hours": 0.012, "longest_run": "phonopy, phonon spectrum and thermal properties from given force constants (2 atoms): 1 s on 4 vCPUs (Intel Xeon)"}, {"method": "PET-OMat", "program": "the learned potential PET-OMat", "relaxed_again_from": "r²SCAN", "calculation": "harmonic phonons in a learned potential", "qualified_as": {"heat capacity": "harmonic, at constant volume, on a structure that the potential relaxed and DFT didn't, at 298 K", "standard entropy": "harmonic, on a structure that the potential relaxed and DFT didn't, at 298 K"}, "values": {"heat capacity": 24.3, "standard entropy": 43.0}, "minus_measured": {"heat capacity": -1.1, "standard entropy": 1.4}, "vCPU_hours": 0.016, "longest_run": "phonopy, phonon spectrum and thermal properties from given force constants (2 atoms): 1 s on 4 vCPUs (Intel Xeon)"}], "GGAs": [{"method": "PBEsol", "program": "dft", "relaxed_again_from": "r²SCAN", "calculation": "harmonic phonons", "qualified_as": {"heat capacity": "harmonic, at constant volume, at 298 K, on the crystal relaxed again in that", "standard entropy": "harmonic, at 298 K, on the crystal relaxed again in that"}, "values": {"heat capacity": 24.1, "standard entropy": 40.3}, "minus_measured": {"heat capacity": -1.3, "standard entropy": -1.3}, "vCPU_hours": 1.5, "longest_run": "PBEsol single point (8 atoms, 2,688 k-points): 95 s on 16 vCPUs (Intel Xeon)"}], "meta-GGAs": [{"method": "r²SCAN", "program": "dft", "structure_from": "r²SCAN", "calculation": "harmonic phonons", "qualified_as": {"heat capacity": "harmonic, at constant volume, at 298 K", "standard entropy": "harmonic, at 298 K"}, "values": {"heat capacity": 24.1, "standard entropy": 40.4}, "minus_measured": {"heat capacity": -1.3, "standard entropy": -1.2}, "vCPU_hours": 2.2, "longest_run": "r²SCAN single point (8 atoms, 2,688 k-points): 96 s on 16 vCPUs (Intel Xeon)"}]}, "without_a_value": [{"methods": ["quasi-harmonic phonons (functional: r2SCAN), on r²SCAN"], "why": "It ran, and gave no value of this that we count. Its report says: The expansion isn't settled, since a deformation that keeps the crystal's symmetry lowers its energy, or costs next to nothing, at rest or under a slight strain."}, {"methods": ["quasi-harmonic phonons (functional: PBEsol), on r²SCAN", "quasi-harmonic phonons in a learned potential (potential: PET-OMAD), on r²SCAN", "quasi-harmonic phonons in a learned potential (potential: PET-OMat), on r²SCAN"], "why": "It ran, and gave no value of this that we count. Its report says: The expansion isn't settled, since some modes change so steeply with strain that the approximation fails by 300 K, as it does near a soft mode or in a very anharmonic crystal."}, {"methods": ["quasi-harmonic phonons in a learned potential (potential: PET-MAD), on r²SCAN"], "why": "It ran, and gave no value of this that we count. Its report says: Thermal expansion, quasi-harmonic to first order, in the learned potential PET-MAD, which learned r²SCAN: not settled, since on a structure that the potential relaxed and DFT didn't, the crystal's phonons, averaged over its pulls and pushes, have an imaginary mode of 37i cm⁻¹ at q = (0.42, 0.17, 0.04). It may be unstable, or turn so under a slight strain, but a potential can also invent such a mode."}, {"methods": ["harmonic phonons in a learned potential (potential: PET-MAD), on r²SCAN"], "why": "It ran, and gave no value of this that we count. Its report says: The following don't count as values, since they need every mode to be real."}]}